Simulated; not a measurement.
{"formula": "CdCr2Se4", "space_group": "Fd-3m", "property": "magnetic order and moments", "units": {"net spin moment": "μB per formula unit"}, "notes": ["A real order can be non-collinear, or repeat over a longer distance than any of the few arrangements that are calculated.", "A measured moment includes the orbital part, which a calculation without spin–orbit coupling leaves out.", "The measured volume is a single paper's, mostly at room temperature, and other papers' can differ from it by 1 or 2%.", "A ground state's magnetic order is among collinear orders.", "A ground state's net spin moment is of the spins alone.", "A hybrid's magnetic order is among a few collinear orders from r²SCAN's search.", "The starting structure is a measured one from the Crystallography Open Database, with 14 atoms in the primitive cell.", "The ground states with a U are in PBE+U (U = 2.8 eV on Cr).", "Each ground state has the lowest of a few collinear magnetic orders, which needn't be the real crystal's.", "A method without structure_from relaxed the crystal itself. Its time sums all of its runs on this crystal, with any search of magnetic orders. A method with structure_from starts from that ground state, whose runs its time leaves out, and so does one with relaxed_again_from, which then relaxes the crystal by its own method. Runs on elements and free atoms, which many crystals share, are mostly left out too. Machines differ, so like runs' times can differ severalfold. K-points are counted before symmetry."], "caution": "Some of these results are doubtful; see the notes after them.", "measured": [{"quantity": "magnetic order", "value": "ferromagnetic", "conditions": "by SQUID magnetometry, on a polycrystal, at low temperature", "source": "Hejtmánek et al., arXiv:2603.00358, 2026"}, {"quantity": "net moment", "value": 6, "conditions": "at a low temperature, by SQUID magnetometry, on a polycrystal", "source": "Hejtmánek et al., arXiv:2603.00358, 2026"}], "calculated": {"the local density approximation": [{"method": "LDA", "program": "our DFT code", "notes": ["The ground state's runs didn't search the filling of the open d or f shell, so a state of lower energy, perhaps with a gap, may have been missed."], "values": {"magnetic order": "ferromagnetic", "net spin moment": 6.0}, "minus_measured": {"net spin moment": 0.0}, "volume_above_measured_percent": -5.1, "vCPU_hours": 2.1, "longest_run": "Our DFT code, LDA single point (28 atoms, 64 k-points, spin-polarised, light settings): 4.1 min on 4 vCPUs (Intel Xeon)"}], "GGAs": [{"method": "AM05", "program": "VASP 6.6.1", "values": {"magnetic order": "ferromagnetic", "net spin moment": 6.0}, "minus_measured": {"net spin moment": 0.0}, "volume_above_measured_percent": -1.1}, {"method": "BLYP", "program": "our DFT code", "values": {"magnetic order": "ferromagnetic", "net spin moment": 6.0}, "minus_measured": {"net spin moment": 0.0}, "volume_above_measured_percent": 9.5, "vCPU_hours": 1.4, "longest_run": "Our DFT code, BLYP single point (28 atoms, 32 k-points, spin-polarised, light settings): 4.8 min on 4 vCPUs (Intel Xeon)"}, {"method": "PBE", "program": "VASP 6.6.1", "values": {"magnetic order": "ferromagnetic", "net spin moment": 6.0}, "minus_measured": {"net spin moment": 0.0}, "volume_above_measured_percent": 3.5}, {"method": "PBE", "program": "our DFT code", "values": {"magnetic order": "ferromagnetic", "net spin moment": 6.0}, "minus_measured": {"net spin moment": 0.0}, "volume_above_measured_percent": 3.3, "vCPU_hours": 1.1, "longest_run": "Our DFT code, PBE single point (28 atoms, 32 k-points, spin-polarised, light settings): 1.7 min on 4 vCPUs (AMD EPYC)"}, {"method": "PBEsol", "program": "our DFT code", "values": {"magnetic order": "ferromagnetic", "net spin moment": 6.0}, "minus_measured": {"net spin moment": 0.0}, "volume_above_measured_percent": -1.8, "vCPU_hours": 2.0, "longest_run": "Our DFT code, PBEsol relaxation (28 atoms, 32 k-points, spin-polarised, 4 steps): 2.4 min on 16 vCPUs (Intel Xeon)"}, {"method": "PBEsol", "program": "VASP 6.6.1", "values": {"magnetic order": "ferromagnetic", "net spin moment": 6.0}, "minus_measured": {"net spin moment": 0.0}, "volume_above_measured_percent": -1.5}, {"method": "revPBE", "program": "our DFT code", "values": {"magnetic order": "ferromagnetic", "net spin moment": 6.0}, "minus_measured": {"net spin moment": 0.0}, "volume_above_measured_percent": 6.1, "vCPU_hours": 3.0, "longest_run": "Our DFT code, revPBE relaxation (28 atoms, 64 k-points, spin-polarised, 4 steps): 7.0 min on 16 vCPUs (Intel Xeon)"}, {"method": "RPBE", "program": "our DFT code", "values": {"magnetic order": "ferromagnetic", "net spin moment": 6.0}, "minus_measured": {"net spin moment": 0.0}, "volume_above_measured_percent": 7.2, "vCPU_hours": 3.8, "longest_run": "Our DFT code, RPBE relaxation (28 atoms, 64 k-points, spin-polarised, 5 steps): 8.6 min on 16 vCPUs (Intel Xeon)"}], "GGAs with dispersion forces": [{"method": "BEEF-vdW", "program": "VASP 6.6.1", "values": {"magnetic order": "ferromagnetic", "net spin moment": 6.0}, "minus_measured": {"net spin moment": 0.0}, "volume_above_measured_percent": 6.2}, {"method": "optB86b-vdW", "program": "VASP 6.6.1", "values": {"magnetic order": "ferromagnetic", "net spin moment": 6.0}, "minus_measured": {"net spin moment": 0.0}, "volume_above_measured_percent": 1.1}, {"method": "optB88-vdW", "program": "VASP 6.6.1", "values": {"magnetic order": "ferromagnetic", "net spin moment": 6.0}, "minus_measured": {"net spin moment": 0.0}, "volume_above_measured_percent": 3.0}, {"method": "PBE+D3", "program": "our DFT code", "caution": "Some of these results are doubtful; see the notes after them.", "values": {"magnetic order": "ferromagnetic", "net spin moment": 6.0}, "minus_measured": {"net spin moment": 0.0}, "volume_above_measured_percent": -1.1, "vCPU_hours": 0.76, "longest_run": "Our DFT code, PBE+D3 single point (28 atoms, 64 k-points, spin-polarised): 55 s on 16 vCPUs (AMD EPYC)"}, {"method": "rev-vdW-DF2", "program": "VASP 6.6.1", "values": {"magnetic order": "ferromagnetic", "net spin moment": 6.0}, "minus_measured": {"net spin moment": 0.0}, "volume_above_measured_percent": 1.3}, {"method": "revPBE+D3", "program": "our DFT code", "caution": "Some of these results are doubtful; see the notes after them.", "values": {"magnetic order": "ferromagnetic", "net spin moment": 6.0}, "minus_measured": {"net spin moment": 0.0}, "volume_above_measured_percent": -2.8, "vCPU_hours": 1.5, "longest_run": "Our DFT code, revPBE+D3 relaxation (28 atoms, 32 k-points, spin-polarised, 4 steps): 2.5 min on 16 vCPUs (Intel Xeon)"}, {"method": "rVV10", "program": "VASP 6.6.1", "values": {"magnetic order": "ferromagnetic", "net spin moment": 6.0}, "minus_measured": {"net spin moment": 0.0}, "volume_above_measured_percent": 5.3}, {"method": "vdW-DF-cx", "program": "VASP 6.6.1", "values": {"magnetic order": "ferromagnetic", "net spin moment": 6.0}, "minus_measured": {"net spin moment": 0.0}, "volume_above_measured_percent": -0.3}, {"method": "vdW-DF2", "program": "VASP 6.6.1", "values": {"magnetic order": "ferromagnetic", "net spin moment": 6.0}, "minus_measured": {"net spin moment": 0.0}, "volume_above_measured_percent": 12.5}, {"method": "vdW-DF3-opt2", "program": "VASP 6.6.1", "values": {"magnetic order": "ferromagnetic", "net spin moment": 6.0}, "minus_measured": {"net spin moment": 0.0}, "volume_above_measured_percent": 0.7}], "meta-GGAs": [{"method": "LAK", "program": "VASP 6.6.1", "values": {"magnetic order": "ferromagnetic", "net spin moment": 6.0}, "minus_measured": {"net spin moment": 0.0}, "volume_above_measured_percent": 6.8}, {"method": "MS2", "program": "VASP 6.6.1", "values": {"magnetic order": "ferromagnetic", "net spin moment": 6.0}, "minus_measured": {"net spin moment": 0.0}, "volume_above_measured_percent": 0.8}, {"method": "OFR2", "program": "VASP 6.6.1", "values": {"magnetic order": "ferromagnetic", "net spin moment": 6.0}, "minus_measured": {"net spin moment": 0.0}, "volume_above_measured_percent": -0.9}, {"method": "revTPSS", "program": "VASP 6.6.1", "values": {"magnetic order": "ferromagnetic", "net spin moment": 6.0}, "minus_measured": {"net spin moment": 0.0}, "volume_above_measured_percent": 0.9}, {"method": "r²SCAN", "program": "our DFT code", "values": {"magnetic order": "ferromagnetic", "net spin moment": 6.0}, "minus_measured": {"net spin moment": 0.0}, "volume_above_measured_percent": 2.0, "vCPU_hours": 5.4, "longest_run": "Our DFT code, r²SCAN relaxation (28 atoms, 64 k-points, spin-polarised, 5 steps): 11 min on 16 vCPUs (Intel Xeon)"}, {"method": "r²SCAN", "program": "VASP 6.6.1", "values": {"magnetic order": "ferromagnetic", "net spin moment": 6.0}, "minus_measured": {"net spin moment": 0.0}, "volume_above_measured_percent": 1.8}, {"method": "r²SCAN+D3", "program": "our DFT code", "caution": "Some of these results are doubtful; see the notes after them.", "values": {"magnetic order": "ferromagnetic", "net spin moment": 6.0}, "minus_measured": {"net spin moment": 0.0}, "volume_above_measured_percent": 0.1, "vCPU_hours": 2.1, "longest_run": "Our DFT code, r²SCAN+D3 single point (28 atoms, 32 k-points, spin-polarised, light settings): 3.2 min on 4 vCPUs (Intel Xeon)"}, {"method": "r²SCAN+D4", "program": "our DFT code", "values": {"magnetic order": "ferromagnetic", "net spin moment": 6.0}, "minus_measured": {"net spin moment": 0.0}, "volume_above_measured_percent": 0.7, "vCPU_hours": 3.0, "longest_run": "Our DFT code, r²SCAN+D4 relaxation (28 atoms, 64 k-points, spin-polarised, 4 steps): 5.9 min on 16 vCPUs (Intel Xeon)"}, {"method": "r²SCAN+rVV10", "program": "our DFT code", "values": {"magnetic order": "ferromagnetic", "net spin moment": 6.0}, "minus_measured": {"net spin moment": 0.0}, "volume_above_measured_percent": 0.6, "vCPU_hours": 3.4, "longest_run": "Our DFT code, r²SCAN+rVV10 relaxation (28 atoms, 64 k-points, spin-polarised, 4 steps): 7.7 min on 16 vCPUs (Intel Xeon)"}, {"method": "SCAN", "program": "VASP 6.6.1", "values": {"magnetic order": "ferromagnetic", "net spin moment": 6.0}, "minus_measured": {"net spin moment": 0.0}, "volume_above_measured_percent": 1.1}], "functionals with a Hubbard U": [{"method": "PBE+U", "program": "our DFT code", "values": {"magnetic order": "ferromagnetic", "net spin moment": 6.0}, "minus_measured": {"net spin moment": 0.0}, "volume_above_measured_percent": 5.9, "vCPU_hours": 1.7, "longest_run": "Our DFT code, PBE+U single point (28 atoms, 32 k-points, spin-polarised, light settings): 2.6 min on 4 vCPUs (Intel Xeon)"}], "hybrid functionals": [{"method": "B3LYP", "program": "our DFT code", "values": {"magnetic order": "ferromagnetic", "net spin moment": 6.0}, "minus_measured": {"net spin moment": 0.0}, "volume_above_measured_percent": 6.7, "vCPU_hours": 25, "longest_run": "Our DFT code, B3LYP relaxation (28 atoms, 16 k-points, spin-polarised, 5 steps): 15 min on 32 vCPUs (Intel Xeon)"}, {"method": "HSE06", "program": "our DFT code", "values": {"magnetic order": "ferromagnetic", "net spin moment": 6.0}, "minus_measured": {"net spin moment": 0.0}, "volume_above_measured_percent": 2.0, "vCPU_hours": 32, "longest_run": "Our DFT code, HSE06 relaxation (28 atoms, 16 k-points, spin-polarised, 4 steps): 24 min on 32 vCPUs (Intel Xeon)"}, {"method": "HSE06+D3", "program": "our DFT code", "caution": "Some of these results are doubtful; see the notes after them.", "values": {"magnetic order": "ferromagnetic", "net spin moment": 6.0}, "minus_measured": {"net spin moment": 0.0}, "volume_above_measured_percent": -2.9, "vCPU_hours": 30, "longest_run": "Our DFT code, HSE06+D3 relaxation (28 atoms, 16 k-points, spin-polarised, 5 steps): 22 min on 32 vCPUs (Intel Xeon)"}, {"method": "HSEsol", "program": "our DFT code", "values": {"magnetic order": "ferromagnetic", "net spin moment": 6.0}, "minus_measured": {"net spin moment": 0.0}, "volume_above_measured_percent": -1.3, "vCPU_hours": 28, "longest_run": "Our DFT code, HSEsol relaxation (28 atoms, 16 k-points, spin-polarised, 4 steps): 24 min on 32 vCPUs (Intel Xeon)"}, {"method": "PBE0", "program": "our DFT code", "values": {"magnetic order": "ferromagnetic", "net spin moment": 6.0}, "minus_measured": {"net spin moment": 0.0}, "volume_above_measured_percent": 1.8, "vCPU_hours": 24, "longest_run": "Our DFT code, PBE0 relaxation (28 atoms, 16 k-points, spin-polarised, 4 steps): 14 min on 32 vCPUs (AMD EPYC)"}, {"method": "r²SCAN0", "program": "our DFT code", "values": {"magnetic order": "ferromagnetic", "net spin moment": 6.0}, "minus_measured": {"net spin moment": 0.0}, "volume_above_measured_percent": 1.3, "vCPU_hours": 23, "longest_run": "Our DFT code, r²SCAN0 relaxation (28 atoms, 16 k-points, spin-polarised, 4 steps): 12 min on 32 vCPUs (AMD EPYC)"}, {"method": "r²SCANh", "program": "our DFT code", "values": {"magnetic order": "ferromagnetic", "net spin moment": 6.0}, "minus_measured": {"net spin moment": 0.0}, "volume_above_measured_percent": 1.7, "vCPU_hours": 20, "longest_run": "Our DFT code, r²SCAN relaxation (28 atoms, 64 k-points, spin-polarised, 5 steps): 11 min on 16 vCPUs (Intel Xeon)"}]}, "without_a_value": [{"methods": ["r²SCAN in ABINIT"], "why": "Our set-up doesn't run it."}, {"methods": ["r²SCAN-L in VASP"], "why": "It gave no result. The electrons settled in another state when the bands were calculated."}], "notes_on_the_results": {"notes_on_several_methods": [{"methods": ["PBE+D3", "revPBE+D3", "r²SCAN+D3", "HSE06+D3"], "note": "D3's coefficients change steeply with this crystal's size, which may have given it a false cell, energy, modulus or magnetic order."}]}}